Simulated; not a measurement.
{"formula": "Mo2C", "space_group": "Pbcn", "property": "Sommerfeld coefficient", "units": {"Sommerfeld coefficient": "mJ/(mol K²)"}, "notes": ["A measured coefficient includes the enhancement of the electrons' mass by phonons and by spin fluctuations.", "A value from a ground state's bands leaves out spin–orbit coupling.", "The starting structure is a calculated one from the Materials Project, with 12 atoms in the primitive cell.", "A method without structure_from relaxed the crystal itself. Its time sums all of its runs on this crystal, with any search of magnetic orders. A method with structure_from starts from that ground state, whose runs its time leaves out, and so does one with relaxed_again_from, which then relaxes the crystal by its own method. Runs on elements and free atoms, which many crystals share, are mostly left out too. Machines differ, so like runs' times can differ severalfold. K-points are counted before symmetry."], "measured": [{"quantity": "Sommerfeld coefficient", "value": 5.62, "conditions": "at a low temperature, from the heat capacity, on a polycrystal", "source": "Li et al., arXiv:2410.15099, 2024"}], "calculated": {"the local density approximation": [{"method": "LDA's bands alone, averaged over about 0.1 eV", "program": "our DFT code", "values": {"Sommerfeld coefficient": 3.72}, "minus_measured": {"Sommerfeld coefficient": -1.9}, "vCPU_hours": 0.14, "longest_run": "Our DFT code, LDA single point (12 atoms, 588 k-points): 14 s on 4 vCPUs (AMD EPYC)"}], "GGAs": [{"method": "AM05's bands alone, averaged over about 0.1 eV", "program": "VASP 6.6.1", "values": {"Sommerfeld coefficient": 3.84}, "minus_measured": {"Sommerfeld coefficient": -1.78}}, {"method": "BLYP's bands alone, averaged over about 0.1 eV", "program": "our DFT code", "values": {"Sommerfeld coefficient": 4.25}, "minus_measured": {"Sommerfeld coefficient": -1.37}, "vCPU_hours": 0.13, "longest_run": "Our DFT code, BLYP single point (12 atoms, 560 k-points): 16 s on 4 vCPUs (AMD EPYC)"}, {"method": "PBE's bands alone, averaged over about 0.1 eV", "program": "VASP 6.6.1", "values": {"Sommerfeld coefficient": 3.88}, "minus_measured": {"Sommerfeld coefficient": -1.74}}, {"method": "PBE's bands alone, averaged over about 0.1 eV", "program": "our DFT code", "values": {"Sommerfeld coefficient": 3.99}, "minus_measured": {"Sommerfeld coefficient": -1.63}, "vCPU_hours": 0.17, "longest_run": "Our DFT code, PBE single point (12 atoms, 588 k-points): 16 s on 4 vCPUs (AMD EPYC)"}, {"method": "PBEsol's bands alone, averaged over about 0.1 eV", "program": "our DFT code", "values": {"Sommerfeld coefficient": 3.78}, "minus_measured": {"Sommerfeld coefficient": -1.84}, "vCPU_hours": 0.21, "longest_run": "Our DFT code, PBEsol relaxation (12 atoms, 252 k-points, 6 steps): 21 s on 16 vCPUs (Intel Xeon)"}, {"method": "PBEsol's bands alone, averaged over about 0.1 eV", "program": "VASP 6.6.1", "values": {"Sommerfeld coefficient": 3.87}, "minus_measured": {"Sommerfeld coefficient": -1.75}}, {"method": "revPBE's bands alone, averaged over about 0.1 eV", "program": "our DFT code", "values": {"Sommerfeld coefficient": 4.05}, "minus_measured": {"Sommerfeld coefficient": -1.57}, "vCPU_hours": 0.17, "longest_run": "Our DFT code, revPBE single point (12 atoms, 588 k-points): 14 s on 4 vCPUs (AMD EPYC)"}, {"method": "RPBE's bands alone, averaged over about 0.1 eV", "program": "our DFT code", "values": {"Sommerfeld coefficient": 4.07}, "minus_measured": {"Sommerfeld coefficient": -1.55}, "vCPU_hours": 0.15, "longest_run": "Our DFT code, RPBE single point (12 atoms, 588 k-points): 12 s on 4 vCPUs (AMD EPYC)"}], "GGAs with dispersion forces": [{"method": "BEEF-vdW's bands alone, averaged over about 0.1 eV", "program": "VASP 6.6.1", "values": {"Sommerfeld coefficient": 3.96}, "minus_measured": {"Sommerfeld coefficient": -1.66}}, {"method": "optB86b-vdW's bands alone, averaged over about 0.1 eV", "program": "VASP 6.6.1", "values": {"Sommerfeld coefficient": 3.81}, "minus_measured": {"Sommerfeld coefficient": -1.81}}, {"method": "optB88-vdW's bands alone, averaged over about 0.1 eV", "program": "VASP 6.6.1", "values": {"Sommerfeld coefficient": 3.9}, "minus_measured": {"Sommerfeld coefficient": -1.72}}, {"method": "PBE+D3's bands alone, averaged over about 0.1 eV", "program": "our DFT code", "values": {"Sommerfeld coefficient": 3.8}, "minus_measured": {"Sommerfeld coefficient": -1.82}, "vCPU_hours": 0.14, "longest_run": "Our DFT code, PBE+D3 single point (12 atoms, 588 k-points): 13 s on 4 vCPUs (AMD EPYC)"}, {"method": "rev-vdW-DF2's bands alone, averaged over about 0.1 eV", "program": "VASP 6.6.1", "values": {"Sommerfeld coefficient": 3.82}, "minus_measured": {"Sommerfeld coefficient": -1.8}}, {"method": "revPBE+D3's bands alone, averaged over about 0.1 eV", "program": "our DFT code", "values": {"Sommerfeld coefficient": 3.73}, "minus_measured": {"Sommerfeld coefficient": -1.89}, "vCPU_hours": 0.16, "longest_run": "Our DFT code, revPBE+D3 single point (12 atoms, 588 k-points): 14 s on 4 vCPUs (AMD EPYC)"}, {"method": "rVV10's bands alone, averaged over about 0.1 eV", "program": "VASP 6.6.1", "values": {"Sommerfeld coefficient": 4.02}, "minus_measured": {"Sommerfeld coefficient": -1.6}}, {"method": "vdW-DF-cx's bands alone, averaged over about 0.1 eV", "program": "VASP 6.6.1", "values": {"Sommerfeld coefficient": 3.74}, "minus_measured": {"Sommerfeld coefficient": -1.88}}, {"method": "vdW-DF2's bands alone, averaged over about 0.1 eV", "program": "VASP 6.6.1", "values": {"Sommerfeld coefficient": 4.28}, "minus_measured": {"Sommerfeld coefficient": -1.34}}, {"method": "vdW-DF3-opt2's bands alone, averaged over about 0.1 eV", "program": "VASP 6.6.1", "values": {"Sommerfeld coefficient": 3.81}, "minus_measured": {"Sommerfeld coefficient": -1.81}}], "meta-GGAs": [{"method": "LAK's bands alone, averaged over about 0.1 eV", "program": "VASP 6.6.1", "values": {"Sommerfeld coefficient": 3.69}, "minus_measured": {"Sommerfeld coefficient": -1.93}}, {"method": "MS2's bands alone, averaged over about 0.1 eV", "program": "VASP 6.6.1", "values": {"Sommerfeld coefficient": 3.69}, "minus_measured": {"Sommerfeld coefficient": -1.93}}, {"method": "OFR2's bands alone, averaged over about 0.1 eV", "program": "VASP 6.6.1", "values": {"Sommerfeld coefficient": 3.73}, "minus_measured": {"Sommerfeld coefficient": -1.89}}, {"method": "revTPSS's bands alone, averaged over about 0.1 eV", "program": "VASP 6.6.1", "values": {"Sommerfeld coefficient": 3.92}, "minus_measured": {"Sommerfeld coefficient": -1.7}}, {"method": "r²SCAN's bands alone, averaged over about 0.1 eV", "program": "our DFT code", "values": {"Sommerfeld coefficient": 3.64}, "minus_measured": {"Sommerfeld coefficient": -1.98}, "vCPU_hours": 0.15, "longest_run": "Our DFT code, r²SCAN single point with band energies (12 atoms, 300 k-points, bands at 270 k-points): 22 s on 4 vCPUs (Intel Xeon 6975P-C)"}, {"method": "r²SCAN's bands alone, averaged over about 0.1 eV", "program": "VASP 6.6.1", "values": {"Sommerfeld coefficient": 3.59}, "minus_measured": {"Sommerfeld coefficient": -2.03}}, {"method": "r²SCAN's bands alone, averaged over about 0.1 eV", "program": "ABINIT 10.8.3", "values": {"Sommerfeld coefficient": 3.61}, "minus_measured": {"Sommerfeld coefficient": -2.01}}, {"method": "r²SCAN+D3's bands alone, averaged over about 0.1 eV", "program": "our DFT code", "values": {"Sommerfeld coefficient": 3.59}, "minus_measured": {"Sommerfeld coefficient": -2.03}, "vCPU_hours": 0.2, "longest_run": "Our DFT code, r²SCAN+D3 single point (12 atoms, 588 k-points): 20 s on 4 vCPUs (AMD EPYC)"}, {"method": "r²SCAN+D4's bands alone, averaged over about 0.1 eV", "program": "our DFT code", "values": {"Sommerfeld coefficient": 3.61}, "minus_measured": {"Sommerfeld coefficient": -2.01}, "vCPU_hours": 0.18, "longest_run": "Our DFT code, r²SCAN+D4 single point (12 atoms, 588 k-points): 19 s on 4 vCPUs (AMD EPYC)"}, {"method": "r²SCAN+rVV10's bands alone, averaged over about 0.1 eV", "program": "our DFT code", "values": {"Sommerfeld coefficient": 3.61}, "minus_measured": {"Sommerfeld coefficient": -2.01}, "vCPU_hours": 0.3, "longest_run": "Our DFT code, r²SCAN+rVV10 single point (12 atoms, 240 k-points, spin-polarised, light settings): 21 s on 16 vCPUs (Intel Xeon)"}, {"method": "r²SCAN-L's bands alone, averaged over about 0.1 eV", "program": "VASP 6.6.1", "values": {"Sommerfeld coefficient": 3.89}, "minus_measured": {"Sommerfeld coefficient": -1.73}}, {"method": "SCAN's bands alone, averaged over about 0.1 eV", "program": "VASP 6.6.1", "values": {"Sommerfeld coefficient": 3.48}, "minus_measured": {"Sommerfeld coefficient": -2.14}}]}, "without_a_value": [{"methods": ["PBE+U in our DFT code"], "why": "Our set-up doesn't run it: PBE+U's Hubbard U and elements' energies were fitted to oxides, and don't hold in an alloy."}]}